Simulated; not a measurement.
{"formula": "CsCl", "space_group": "Pm-3m", "property": "thermal conductivity of the lattice", "units": {"thermal conductivity of the lattice": "W/(m K)"}, "notes": ["Defects scatter too, so a real sample's value tends to lie below a perfect crystal's.", "The starting structure is a measured one from the Crystallography Open Database, with 2 atoms in the primitive cell.", "A method without structure_from relaxed the crystal itself. Its time sums all of its runs on this crystal, with any search of magnetic orders. A method with structure_from starts from that ground state, whose runs its time leaves out, and so does one with relaxed_again_from, which then relaxes the crystal by its own method. Runs on elements and free atoms, which many crystals share, are mostly left out too. Machines differ, so like runs' times can differ severalfold. K-points are counted before symmetry."], "measured": [{"quantity": "thermal conductivity of the lattice", "value": 1, "conditions": "at room temperature", "source": "quoted by Knoop, thesis, 2022"}], "calculated": {"other methods": [{"method": "Slack's formula on r²SCAN's elastic constants, at 300 K", "program": "dft", "structure_from": "r²SCAN", "calculation": "Christoffel's equation for sound", "notes": ["This is Slack's formula, with a Grüneisen parameter that is only guessed from Poisson's ratio. No scattering of phonons was calculated, and it is often over twofold off."], "values": {"thermal conductivity of the lattice": 3.63}, "minus_measured": {"thermal conductivity of the lattice": 2.63}, "vCPU_hours": 0.016, "longest_run": "r²SCAN relaxation in a fixed cell for the elastic constants (2 atoms, 256 k-points, 1 step): 7 s on 4 vCPUs (Intel Xeon)"}]}}